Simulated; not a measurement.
{"formula": "W10O29", "space_group": "P2/m", "property": "cell", "units": {"volume": "Å³ per atom", "a": "Å", "b": "Å", "c": "Å", "β": "degrees"}, "notes": ["The measured volume is a single paper's, mostly at room temperature, and other papers' can differ from it by 1 or 2%.", "A calculated cell leaves out zero-point and thermal expansion, unless its method names them.", "The starting structure is a measured one from the Crystallography Open Database, with 78 atoms in the primitive cell.", "The ground states with a U are in r²SCAN+U (U = 3 eV on W) and PBE+U (U = 6.2 eV on W).", "Each ground state has the lowest of a few collinear magnetic orders, which needn't be the real crystal's.", "The measured cell has been carried to the calculated one's setting, which needn't be its paper's.", "A method without structure_from relaxed the crystal itself. Its time sums all of its runs on this crystal, with any search of magnetic orders. A method with structure_from starts from that ground state, whose runs its time leaves out, and so does one with relaxed_again_from, which then relaxes the crystal by its own method. Runs on elements and free atoms, which many crystals share, are mostly left out too. Machines differ, so like runs' times can differ severalfold. K-points are counted before symmetry."], "measured": [{"quantity": "volume", "value": 13.67, "conditions": "at an unlisted temperature", "source": "Arkiv foer Kemi 1, 513, 1949; COD 1538317"}, {"quantity": "a", "value": 12.1, "conditions": "at an unlisted temperature", "source": "Arkiv foer Kemi 1, 513, 1949; COD 1538317"}, {"quantity": "b", "value": 3.78, "conditions": "at an unlisted temperature", "source": "Arkiv foer Kemi 1, 513, 1949; COD 1538317"}, {"quantity": "c", "value": 23.4, "conditions": "at an unlisted temperature", "source": "Arkiv foer Kemi 1, 513, 1949; COD 1538317"}, {"quantity": "β", "value": 95, "conditions": "at an unlisted temperature", "source": "Arkiv foer Kemi 1, 513, 1949; COD 1538317"}], "calculated": {"learned potentials": [{"method": "PET-OMATPES (a learned potential that was trained on r²SCAN), at its own relaxed structure and not DFT's", "program": "UPET 0.3.1; MACE 0.3.16; ASE 3.30", "calculation": "a look by learned potentials", "values": {"volume": 13.93}, "minus_measured": {"volume": 0.26}, "vCPU_hours": 2.2, "longest_run": "The learned potentials MACE-MPA-0, PET-MAD, PET-OMat and PET-OMATPES, relaxation in each (196 atoms): 4.3 min on 16 vCPUs (AMD EPYC)"}], "the local density approximation": [{"method": "LDA", "program": "our DFT code", "values": {"volume": 13.52, "a": 11.987, "b": 3.76, "c": 23.463, "β": 94.48}, "minus_measured": {"volume": -0.15, "a": -0.113, "b": -0.02, "c": 0.063, "β": -0.52}, "volume_above_measured_percent": -1.1, "magnetic_order": "none", "vCPU_hours": 6.3, "longest_run": "Our DFT code, LDA single point (156 atoms, 12 k-points, spin-polarised, light settings): 2.6 min on 16 vCPUs (Intel Xeon)"}], "GGAs": [{"method": "BLYP", "program": "our DFT code", "values": {"volume": 14.5, "a": 12.276, "b": 3.833, "c": 24.108, "β": 94.31}, "minus_measured": {"volume": 0.83, "a": 0.176, "b": 0.053, "c": 0.708, "β": -0.69}, "volume_above_measured_percent": 6.1, "magnetic_order": "none", "vCPU_hours": 5.7, "longest_run": "Our DFT code, BLYP relaxation (78 atoms, 42 k-points, 12 steps): 1.7 min on 16 vCPUs (AMD EPYC)"}, {"method": "PBE", "program": "VASP 6.6.1", "values": {"volume": 14.2, "a": 12.253, "b": 3.804, "c": 23.845, "β": 94.88}, "minus_measured": {"volume": 0.53, "a": 0.153, "b": 0.024, "c": 0.445, "β": -0.12}, "volume_above_measured_percent": 3.9, "magnetic_order": "none"}, {"method": "PBE", "program": "our DFT code", "values": {"volume": 14.15, "a": 12.172, "b": 3.807, "c": 23.892, "β": 94.35}, "minus_measured": {"volume": 0.48, "a": 0.072, "b": 0.027, "c": 0.492, "β": -0.65}, "volume_above_measured_percent": 3.5, "magnetic_order": "none", "vCPU_hours": 9.5, "longest_run": "Our DFT code, PBE relaxation (78 atoms, 42 k-points, 12 steps): 5.3 min on 16 vCPUs (Intel Xeon)"}, {"method": "PBEsol", "program": "our DFT code", "values": {"volume": 13.8, "a": 12.071, "b": 3.782, "c": 23.65, "β": 94.43}, "minus_measured": {"volume": 0.13, "a": -0.029, "b": 0.002, "c": 0.25, "β": -0.57}, "volume_above_measured_percent": 1.0, "magnetic_order": "none", "vCPU_hours": 4.0, "longest_run": "Our DFT code, PBEsol single point with band energies (78 atoms, 48 k-points, bands at 98 k-points): 1.8 min on 16 vCPUs (Intel Xeon)"}, {"method": "PBEsol", "program": "VASP 6.6.1", "values": {"volume": 13.82, "a": 12.078, "b": 3.785, "c": 23.65, "β": 94.44}, "minus_measured": {"volume": 0.15, "a": -0.022, "b": 0.005, "c": 0.25, "β": -0.56}, "volume_above_measured_percent": 1.1, "magnetic_order": "none"}, {"method": "revPBE", "program": "our DFT code", "values": {"volume": 14.41, "a": 12.314, "b": 3.813, "c": 24.021, "β": 94.71}, "minus_measured": {"volume": 0.74, "a": 0.214, "b": 0.033, "c": 0.621, "β": -0.29}, "volume_above_measured_percent": 5.4, "magnetic_order": "none", "vCPU_hours": 7.5, "longest_run": "Our DFT code, revPBE single point with band energies (78 atoms, 40 k-points, bands at 98 k-points): 2.7 min on 16 vCPUs (Intel Xeon)"}, {"method": "RPBE", "program": "our DFT code", "values": {"volume": 14.49, "a": 12.345, "b": 3.816, "c": 24.07, "β": 94.76}, "minus_measured": {"volume": 0.82, "a": 0.245, "b": 0.036, "c": 0.67, "β": -0.24}, "volume_above_measured_percent": 6.0, "magnetic_order": "none", "vCPU_hours": 7.2, "longest_run": "Our DFT code, RPBE single point (78 atoms, 16 k-points, spin-polarised, light settings): 2.0 min on 16 vCPUs (Intel Xeon)"}], "GGAs with dispersion forces": [{"method": "BEEF-vdW", "program": "VASP 6.6.1", "values": {"volume": 14.26, "a": 12.28, "b": 3.801, "c": 23.919, "β": 94.97}, "minus_measured": {"volume": 0.59, "a": 0.18, "b": 0.021, "c": 0.519, "β": -0.03}, "volume_above_measured_percent": 4.3, "magnetic_order": "none"}, {"method": "optB86b-vdW", "program": "VASP 6.6.1", "values": {"volume": 13.96, "a": 12.11, "b": 3.796, "c": 23.759, "β": 94.44}, "minus_measured": {"volume": 0.29, "a": 0.01, "b": 0.016, "c": 0.359, "β": -0.56}, "volume_above_measured_percent": 2.1, "magnetic_order": "none"}, {"method": "optB88-vdW", "program": "VASP 6.6.1", "values": {"volume": 14.06, "a": 12.139, "b": 3.805, "c": 23.821, "β": 94.42}, "minus_measured": {"volume": 0.39, "a": 0.039, "b": 0.025, "c": 0.421, "β": -0.58}, "volume_above_measured_percent": 2.9, "magnetic_order": "none"}, {"method": "PBE+D3", "program": "our DFT code", "caution": "Some of these results are doubtful; see the notes after them.", "values": {"volume": 14.21, "a": 12.23, "b": 3.795, "c": 23.958, "β": 94.63}, "minus_measured": {"volume": 0.54, "a": 0.13, "b": 0.015, "c": 0.558, "β": -0.37}, "volume_above_measured_percent": 4.0, "magnetic_order": "none", "vCPU_hours": 12, "longest_run": "Our DFT code, PBE+D3 single point (78 atoms, 16 k-points, spin-polarised, light settings): 3.1 min on 16 vCPUs (Intel Xeon)", "notes_on_the_results": {"notes": ["D3's coefficients change steeply with this crystal's size, which may have given it a false cell, energy, modulus or magnetic order."]}}, {"method": "rev-vdW-DF2", "program": "VASP 6.6.1", "values": {"volume": 13.99, "a": 12.12, "b": 3.798, "c": 23.774, "β": 94.43}, "minus_measured": {"volume": 0.32, "a": 0.02, "b": 0.018, "c": 0.374, "β": -0.57}, "volume_above_measured_percent": 2.3, "magnetic_order": "none"}, {"method": "revPBE+D3", "program": "our DFT code", "caution": "Some of these results are doubtful; see the notes after them.", "values": {"volume": 14.28, "a": 12.137, "b": 3.802, "c": 24.172, "β": 93.41}, "minus_measured": {"volume": 0.61, "a": 0.037, "b": 0.022, "c": 0.772, "β": -1.59}, "volume_above_measured_percent": 4.4, "magnetic_order": "none", "vCPU_hours": 11, "longest_run": "Our DFT code, revPBE+D3 relaxation (78 atoms, 42 k-points, 19 steps): 3.9 min on 16 vCPUs (AMD EPYC)", "notes_on_the_results": {"notes": ["D3's coefficients change steeply with this crystal's size, which may have given it a false cell, energy, modulus or magnetic order."]}}, {"method": "rVV10", "program": "VASP 6.6.1", "values": {"volume": 14.29, "a": 12.204, "b": 3.826, "c": 23.95, "β": 94.44}, "minus_measured": {"volume": 0.62, "a": 0.104, "b": 0.046, "c": 0.55, "β": -0.56}, "volume_above_measured_percent": 4.6, "magnetic_order": "none"}, {"method": "vdW-DF-cx", "program": "VASP 6.6.1", "values": {"volume": 13.89, "a": 12.095, "b": 3.791, "c": 23.704, "β": 94.46}, "minus_measured": {"volume": 0.22, "a": -0.005, "b": 0.011, "c": 0.304, "β": -0.54}, "volume_above_measured_percent": 1.6, "magnetic_order": "none"}, {"method": "vdW-DF2", "program": "VASP 6.6.1", "values": {"volume": 14.7, "a": 12.323, "b": 3.854, "c": 24.214, "β": 94.38}, "minus_measured": {"volume": 1.03, "a": 0.223, "b": 0.074, "c": 0.814, "β": -0.62}, "volume_above_measured_percent": 7.6, "magnetic_order": "none"}, {"method": "vdW-DF3-opt2", "program": "VASP 6.6.1", "values": {"volume": 13.94, "a": 12.108, "b": 3.795, "c": 23.742, "β": 94.45}, "minus_measured": {"volume": 0.27, "a": 0.008, "b": 0.015, "c": 0.342, "β": -0.55}, "volume_above_measured_percent": 2.0, "magnetic_order": "none"}], "meta-GGAs": [{"method": "LAK", "program": "VASP 6.6.1", "values": {"volume": 14.05, "a": 12.224, "b": 3.778, "c": 23.813, "β": 94.93}, "minus_measured": {"volume": 0.38, "a": 0.124, "b": -0.002, "c": 0.413, "β": -0.07}, "volume_above_measured_percent": 2.8, "magnetic_order": "none"}, {"method": "MS2", "program": "VASP 6.6.1", "values": {"volume": 13.81, "a": 12.137, "b": 3.774, "c": 23.603, "β": 94.91}, "minus_measured": {"volume": 0.14, "a": 0.037, "b": -0.006, "c": 0.203, "β": -0.09}, "volume_above_measured_percent": 1.0, "magnetic_order": "none"}, {"method": "r²SCAN", "program": "our DFT code", "values": {"volume": 13.82, "a": 12.075, "b": 3.776, "c": 23.702, "β": 94.38}, "minus_measured": {"volume": 0.15, "a": -0.025, "b": -0.004, "c": 0.302, "β": -0.62}, "volume_above_measured_percent": 1.1, "magnetic_order": "none", "vCPU_hours": 5.4, "H100_GPU_hours": 0.0088, "longest_run": "Our DFT code, r²SCAN single point (78 atoms, 16 k-points, spin-polarised, light settings): 6.0 min on 4 vCPUs (Intel Xeon Platinum 8488C)"}, {"method": "r²SCAN", "program": "VASP 6.6.1", "values": {"volume": 13.85, "a": 12.149, "b": 3.773, "c": 23.647, "β": 94.91}, "minus_measured": {"volume": 0.18, "a": 0.049, "b": -0.007, "c": 0.247, "β": -0.09}, "volume_above_measured_percent": 1.3, "magnetic_order": "none"}, {"method": "r²SCAN+D3", "program": "our DFT code", "values": {"volume": 13.75, "a": 12.051, "b": 3.773, "c": 23.662, "β": 94.4}, "minus_measured": {"volume": 0.08, "a": -0.049, "b": -0.007, "c": 0.262, "β": -0.6}, "volume_above_measured_percent": 0.6, "magnetic_order": "none", "vCPU_hours": 11, "longest_run": "Our DFT code, r²SCAN+D3 single point (156 atoms, 60 k-points, spin-polarised): 5.5 min on 16 vCPUs (AMD EPYC)"}, {"method": "r²SCAN+D4", "program": "our DFT code", "values": {"volume": 13.75, "a": 12.051, "b": 3.773, "c": 23.663, "β": 94.39}, "minus_measured": {"volume": 0.08, "a": -0.049, "b": -0.007, "c": 0.263, "β": -0.61}, "volume_above_measured_percent": 0.6, "magnetic_order": "none", "vCPU_hours": 13, "longest_run": "Our DFT code, r²SCAN+D4 single point (156 atoms, 60 k-points, spin-polarised): 12 min on 16 vCPUs (Intel Xeon)"}, {"method": "r²SCAN+rVV10", "program": "our DFT code", "values": {"volume": 13.73, "a": 12.043, "b": 3.772, "c": 23.648, "β": 94.4}, "minus_measured": {"volume": 0.06, "a": -0.057, "b": -0.008, "c": 0.248, "β": -0.6}, "volume_above_measured_percent": 0.5, "magnetic_order": "none", "vCPU_hours": 12, "longest_run": "Our DFT code, r²SCAN+rVV10 relaxation (78 atoms, 42 k-points, 13 steps): 7.8 min on 16 vCPUs (Intel Xeon)"}, {"method": "SCAN", "program": "VASP 6.6.1", "values": {"volume": 13.77, "a": 12.148, "b": 3.756, "c": 23.621, "β": 94.95}, "minus_measured": {"volume": 0.1, "a": 0.048, "b": -0.024, "c": 0.221, "β": -0.05}, "volume_above_measured_percent": 0.7, "magnetic_order": "none"}], "functionals with a Hubbard U": [{"method": "PBE+U", "program": "our DFT code", "values": {"volume": 14.27}, "minus_measured": {"volume": 0.6}, "volume_above_measured_percent": 4.4, "magnetic_order": "ferromagnetic, undecided", "vCPU_hours": 171, "longest_run": "Our DFT code, PBE+U relaxation (78 atoms, 42 k-points, spin-polarised, 11 steps): 3.0 h on 16 vCPUs (Intel Xeon)", "notes_on_the_results": {"notes": ["Its relaxed structure has space group C2/m."]}}, {"method": "r²SCAN+U", "program": "our DFT code", "values": {"volume": 13.85, "a": 12.139, "b": 3.775, "c": 23.65, "β": 94.77}, "minus_measured": {"volume": 0.18, "a": 0.039, "b": -0.005, "c": 0.25, "β": -0.23}, "volume_above_measured_percent": 1.3, "magnetic_order": "ferromagnetic, undecided", "vCPU_hours": 37, "longest_run": "Our DFT code, r²SCAN+U relaxation (156 atoms, 60 k-points, spin-polarised, 9 steps): 22 min on 16 vCPUs (AMD EPYC)"}], "hybrid functionals": [{"method": "B3LYP", "program": "our DFT code", "values": {"volume": 14.01, "a": 12.113, "b": 3.79, "c": 23.869, "β": 94.13}, "minus_measured": {"volume": 0.34, "a": 0.013, "b": 0.01, "c": 0.469, "β": -0.87}, "volume_above_measured_percent": 2.5, "magnetic_order": "none", "vCPU_hours": 76, "H100_GPU_hours": 0.0077, "longest_run": "Our DFT code, B3LYP relaxation (78 atoms, 6 k-points, 13 steps): 85 min on 32 vCPUs (Intel Xeon)"}, {"method": "HSE06", "program": "our DFT code", "values": {"volume": 13.69, "a": 12.023, "b": 3.763, "c": 23.656, "β": 94.21}, "minus_measured": {"volume": 0.02, "a": -0.077, "b": -0.017, "c": 0.256, "β": -0.79}, "volume_above_measured_percent": 0.1, "magnetic_order": "none", "vCPU_hours": 55, "H100_GPU_hours": 0.0077, "longest_run": "Our DFT code, HSE06 relaxation (78 atoms, 6 k-points, 13 steps): 49 min on 32 vCPUs (AMD EPYC)"}, {"method": "HSE06+D3", "program": "our DFT code", "values": {"volume": 13.52, "a": 11.969, "b": 3.754, "c": 23.536, "β": 94.34}, "minus_measured": {"volume": -0.15, "a": -0.131, "b": -0.026, "c": 0.136, "β": -0.66}, "volume_above_measured_percent": -1.1, "magnetic_order": "none", "vCPU_hours": 69, "longest_run": "Our DFT code, HSE06+D3 relaxation (78 atoms, 6 k-points, 12 steps): 49 min on 32 vCPUs (AMD EPYC)"}, {"method": "HSEsol", "program": "our DFT code", "values": {"volume": 13.46, "a": 11.961, "b": 3.749, "c": 23.472, "β": 94.37}, "minus_measured": {"volume": -0.21, "a": -0.139, "b": -0.031, "c": 0.072, "β": -0.63}, "volume_above_measured_percent": -1.6, "magnetic_order": "none", "vCPU_hours": 61, "H100_GPU_hours": 0.0077, "longest_run": "Our DFT code, HSEsol relaxation (78 atoms, 6 k-points, 13 steps): 51 min on 32 vCPUs (AMD EPYC)"}, {"method": "PBE0", "program": "our DFT code", "values": {"volume": 13.69, "a": 12.022, "b": 3.763, "c": 23.672, "β": 94.18}, "minus_measured": {"volume": 0.02, "a": -0.078, "b": -0.017, "c": 0.272, "β": -0.82}, "volume_above_measured_percent": 0.2, "magnetic_order": "none", "vCPU_hours": 60, "H100_GPU_hours": 0.0077, "longest_run": "Our DFT code, PBE0 relaxation (78 atoms, 6 k-points, 13 steps): 62 min on 32 vCPUs (AMD EPYC)"}, {"method": "r²SCAN0", "program": "our DFT code", "values": {"volume": 13.52, "a": 11.969, "b": 3.747, "c": 23.575, "β": 94.18}, "minus_measured": {"volume": -0.15, "a": -0.131, "b": -0.033, "c": 0.175, "β": -0.82}, "volume_above_measured_percent": -1.1, "magnetic_order": "none", "vCPU_hours": 79, "H100_GPU_hours": 0.0077, "longest_run": "Our DFT code, r²SCAN0 relaxation (78 atoms, 6 k-points, 13 steps): 94 min on 32 vCPUs (Intel Xeon)"}, {"method": "r²SCANh", "program": "our DFT code", "values": {"volume": 13.68, "a": 12.022, "b": 3.765, "c": 23.638, "β": 94.26}, "minus_measured": {"volume": 0.01, "a": -0.078, "b": -0.015, "c": 0.238, "β": -0.74}, "volume_above_measured_percent": 0.1, "magnetic_order": "none", "vCPU_hours": 60, "H100_GPU_hours": 0.0077, "longest_run": "Our DFT code, r²SCANh relaxation (78 atoms, 6 k-points, 14 steps): 61 min on 32 vCPUs (AMD EPYC)"}]}, "without_a_value": [{"methods": ["AM05 in VASP", "r²SCAN in ABINIT", "revTPSS in VASP"], "why": "It gave no result. It was stopped before it finished."}, {"methods": ["r²SCAN-L in VASP"], "why": "Our set-up doesn't run it."}, {"methods": ["OFR2 in VASP"], "why": "Our set-up doesn't run it."}]}